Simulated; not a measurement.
{"formula": "CuI", "space_group": "F-43m", "property": "cell", "units": {"volume": "Å³ per atom", "a": "Å"}, "notes": ["The measured volume is a single paper's, mostly at room temperature, and other papers' can differ from it by 1 or 2%.", "A calculated cell leaves out zero-point and thermal expansion, unless its method names them.", "The starting structure is a measured one from the Crystallography Open Database, with 2 atoms in the primitive cell.", "A method without structure_from relaxed the crystal itself. Its time sums all of its runs on this crystal, with any search of magnetic orders. A method with structure_from starts from that ground state, whose runs its time leaves out, and so does one with relaxed_again_from, which then relaxes the crystal by its own method. Runs on elements and free atoms, which many crystals share, are mostly left out too. Machines differ, so like runs' times can differ severalfold. K-points are counted before symmetry."], "measured": [{"quantity": "volume", "value": 27.74, "conditions": "at an unlisted temperature", "source": "Hull and Keen, Physical Review B, 1994; COD 9013920"}, {"quantity": "a", "value": 6.054, "conditions": "at an unlisted temperature", "source": "Hull and Keen, Physical Review B, 1994; COD 9013920"}], "calculated": {"learned potentials": [{"method": "MACE-MPA-0 (a learned potential that was trained on PBE), at its own relaxed structure and not DFT's", "program": "UPET 0.3.1; MACE 0.3.16; ASE 3.30", "calculation": "a look by learned potentials", "values": {"volume": 28.16}, "minus_measured": {"volume": 0.42}, "vCPU_hours": 0.38, "longest_run": "The learned potentials MACE-MPA-0, PET-MAD, PET-OMat and PET-OMATPES, relaxation in each (28 atoms): 47 s on 4 vCPUs (AMD EPYC)", "time_is_shared_with": ["PET-MAD", "PET-OMATPES", "PET-OMat"]}, {"method": "PET-MAD (a learned potential that was trained on r²SCAN), at its own relaxed structure and not DFT's", "program": "UPET 0.3.1; MACE 0.3.16; ASE 3.30", "calculation": "a look by learned potentials", "values": {"volume": 27.14}, "minus_measured": {"volume": -0.6}, "vCPU_hours": 0.38, "longest_run": "The learned potentials MACE-MPA-0, PET-MAD, PET-OMat and PET-OMATPES, relaxation in each (28 atoms): 47 s on 4 vCPUs (AMD EPYC)", "time_is_shared_with": ["PET-OMATPES", "PET-OMat", "MACE-MPA-0"]}, {"method": "PET-OMat (a learned potential that was trained on PBE), at its own relaxed structure and not DFT's", "program": "UPET 0.3.1; MACE 0.3.16; ASE 3.30", "calculation": "a look by learned potentials", "values": {"volume": 27.85}, "minus_measured": {"volume": 0.11}, "vCPU_hours": 0.38, "longest_run": "The learned potentials MACE-MPA-0, PET-MAD, PET-OMat and PET-OMATPES, relaxation in each (28 atoms): 47 s on 4 vCPUs (AMD EPYC)", "time_is_shared_with": ["PET-MAD", "PET-OMATPES", "MACE-MPA-0"]}, {"method": "PET-OMATPES (a learned potential that was trained on r²SCAN), at its own relaxed structure and not DFT's", "program": "UPET 0.3.1; MACE 0.3.16; ASE 3.30", "calculation": "a look by learned potentials", "values": {"volume": 27.22}, "minus_measured": {"volume": -0.52}, "vCPU_hours": 0.38, "longest_run": "The learned potentials MACE-MPA-0, PET-MAD, PET-OMat and PET-OMATPES, relaxation in each (28 atoms): 47 s on 4 vCPUs (AMD EPYC)", "time_is_shared_with": ["PET-MAD", "PET-OMat", "MACE-MPA-0"]}], "the local density approximation": [{"method": "LDA", "program": "our DFT code", "values": {"volume": 25.2, "a": 5.864}, "minus_measured": {"volume": -2.54, "a": -0.19}, "volume_above_measured_percent": -9.1, "vCPU_hours": 0.013, "longest_run": "Our DFT code, LDA relaxation (2 atoms, 6×6×6 k-mesh, 3 steps): 3 s on 4 vCPUs (Intel Xeon)"}], "GGAs": [{"method": "AM05", "program": "VASP 6.6.1", "values": {"volume": 26.61, "a": 5.971}, "minus_measured": {"volume": -1.13, "a": -0.083}, "volume_above_measured_percent": -4.1}, {"method": "BLYP", "program": "our DFT code", "values": {"volume": 30.53, "a": 6.251}, "minus_measured": {"volume": 2.79, "a": 0.197}, "volume_above_measured_percent": 10.1, "vCPU_hours": 0.031, "longest_run": "Our DFT code, BLYP single point (2 atoms, 12×12×12 k-mesh): 8 s on 4 vCPUs (Intel Xeon)"}, {"method": "PBE", "program": "VASP 6.6.1", "values": {"volume": 28.02, "a": 6.075}, "minus_measured": {"volume": 0.28, "a": 0.021}, "volume_above_measured_percent": 1.0}, {"method": "PBE", "program": "our DFT code", "values": {"volume": 28.08, "a": 6.079}, "minus_measured": {"volume": 0.34, "a": 0.025}, "volume_above_measured_percent": 1.3, "vCPU_hours": 0.017, "longest_run": "Our DFT code, PBE relaxation (2 atoms, 6×6×6 k-mesh, 4 steps): 4 s on 4 vCPUs (Intel Xeon)"}, {"method": "PBEsol", "program": "our DFT code", "values": {"volume": 26.2, "a": 5.94}, "minus_measured": {"volume": -1.54, "a": -0.114}, "volume_above_measured_percent": -5.5, "vCPU_hours": 0.017, "longest_run": "Our DFT code, PBEsol relaxation (2 atoms, 6×6×6 k-mesh, 5 steps): 5 s on 4 vCPUs (Intel Xeon)"}, {"method": "PBEsol", "program": "VASP 6.6.1", "values": {"volume": 26.25, "a": 5.944}, "minus_measured": {"volume": -1.49, "a": -0.11}, "volume_above_measured_percent": -5.4}, {"method": "revPBE", "program": "our DFT code", "values": {"volume": 29.24, "a": 6.161}, "minus_measured": {"volume": 1.5, "a": 0.107}, "volume_above_measured_percent": 5.4, "vCPU_hours": 0.017, "longest_run": "Our DFT code, revPBE relaxation (2 atoms, 6×6×6 k-mesh, 5 steps): 5 s on 4 vCPUs (Intel Xeon)"}, {"method": "RPBE", "program": "our DFT code", "values": {"volume": 29.71, "a": 6.194}, "minus_measured": {"volume": 1.97, "a": 0.14}, "volume_above_measured_percent": 7.1, "vCPU_hours": 0.022, "longest_run": "Our DFT code, RPBE relaxation (2 atoms, 6×6×6 k-mesh, 5 steps): 5 s on 4 vCPUs (Intel Xeon)"}, {"method": "PBEsol, at 300 K with vibrations, on the crystal relaxed again in that", "program": "Our DFT code; the learned potential PET-OMAD; the learned potential PET-MAD; the learned potential PET-OMat", "relaxed_again_from": "r²SCAN+rVV10", "calculation": "quasi-harmonic phonons", "notes": ["Learned potentials only chose its wavevectors and screened its stability."], "values": {"volume": 26.57}, "details": {"volume": "and 26.20 without them"}, "minus_measured": {"volume": -1.17}, "vCPU_hours": 3.0, "longest_run": "Our DFT code, PBEsol single point (12 atoms, 72 k-points): 2.0 min on 4 vCPUs (Intel Xeon)"}], "GGAs with dispersion forces": [{"method": "BEEF-vdW", "program": "VASP 6.6.1", "values": {"volume": 29.31, "a": 6.166}, "minus_measured": {"volume": 1.57, "a": 0.112}, "volume_above_measured_percent": 5.7}, {"method": "optB86b-vdW", "program": "VASP 6.6.1", "values": {"volume": 27.31, "a": 6.023}, "minus_measured": {"volume": -0.43, "a": -0.031}, "volume_above_measured_percent": -1.6}, {"method": "optB88-vdW", "program": "VASP 6.6.1", "values": {"volume": 27.97, "a": 6.071}, "minus_measured": {"volume": 0.23, "a": 0.017}, "volume_above_measured_percent": 0.8}, {"method": "PBE+D3", "program": "our DFT code", "values": {"volume": 26.61, "a": 5.971}, "minus_measured": {"volume": -1.13, "a": -0.083}, "volume_above_measured_percent": -4.1, "vCPU_hours": 0.018, "longest_run": "Our DFT code, PBE+D3 relaxation (2 atoms, 6×6×6 k-mesh, 5 steps): 4 s on 4 vCPUs (Intel Xeon)"}, {"method": "rev-vdW-DF2", "program": "VASP 6.6.1", "values": {"volume": 27.46, "a": 6.034}, "minus_measured": {"volume": -0.28, "a": -0.02}, "volume_above_measured_percent": -1.0}, {"method": "revPBE+D3", "program": "our DFT code", "values": {"volume": 26.16, "a": 5.937}, "minus_measured": {"volume": -1.58, "a": -0.117}, "volume_above_measured_percent": -5.7, "vCPU_hours": 0.012, "longest_run": "Our DFT code, revPBE+D3 relaxation (2 atoms, 6×6×6 k-mesh, 4 steps): 4 s on 4 vCPUs (Intel Xeon)"}, {"method": "rVV10", "program": "VASP 6.6.1", "values": {"volume": 28.37, "a": 6.1}, "minus_measured": {"volume": 0.63, "a": 0.046}, "volume_above_measured_percent": 2.3}, {"method": "vdW-DF-cx", "program": "VASP 6.6.1", "values": {"volume": 26.76, "a": 5.982}, "minus_measured": {"volume": -0.98, "a": -0.072}, "volume_above_measured_percent": -3.5}, {"method": "vdW-DF2", "program": "VASP 6.6.1", "values": {"volume": 31.41, "a": 6.31}, "minus_measured": {"volume": 3.67, "a": 0.256}, "volume_above_measured_percent": 13.2}, {"method": "vdW-DF3-opt2", "program": "VASP 6.6.1", "values": {"volume": 27.25, "a": 6.019}, "minus_measured": {"volume": -0.49, "a": -0.035}, "volume_above_measured_percent": -1.7}], "meta-GGAs": [{"method": "LAK", "program": "VASP 6.6.1", "values": {"volume": 29.29, "a": 6.165}, "minus_measured": {"volume": 1.55, "a": 0.111}, "volume_above_measured_percent": 5.6}, {"method": "MS2", "program": "VASP 6.6.1", "values": {"volume": 26.61, "a": 5.971}, "minus_measured": {"volume": -1.13, "a": -0.083}, "volume_above_measured_percent": -4.1}, {"method": "OFR2", "program": "VASP 6.6.1", "values": {"volume": 26.29, "a": 5.947}, "minus_measured": {"volume": -1.45, "a": -0.107}, "volume_above_measured_percent": -5.2}, {"method": "revTPSS", "program": "VASP 6.6.1", "values": {"volume": 26.94, "a": 5.996}, "minus_measured": {"volume": -0.8, "a": -0.058}, "volume_above_measured_percent": -2.9}, {"method": "r²SCAN", "program": "our DFT code", "values": {"volume": 27.31, "a": 6.023}, "minus_measured": {"volume": -0.43, "a": -0.031}, "volume_above_measured_percent": -1.5, "vCPU_hours": 0.017, "longest_run": "Our DFT code, r²SCAN relaxation (2 atoms, 6×6×6 k-mesh, 3 steps): 5 s on 4 vCPUs (Intel Xeon 6975P-C)"}, {"method": "r²SCAN", "program": "VASP 6.6.1", "values": {"volume": 27.27, "a": 6.02}, "minus_measured": {"volume": -0.47, "a": -0.034}, "volume_above_measured_percent": -1.7}, {"method": "r²SCAN", "program": "ABINIT 10.8.3", "values": {"volume": 27.69, "a": 6.051}, "minus_measured": {"volume": -0.05, "a": -0.003}, "volume_above_measured_percent": -0.2}, {"method": "r²SCAN+D3", "program": "our DFT code", "values": {"volume": 26.73, "a": 5.98}, "minus_measured": {"volume": -1.01, "a": -0.074}, "volume_above_measured_percent": -3.6, "vCPU_hours": 0.017, "longest_run": "Our DFT code, r²SCAN+D3 single point (2 atoms, 6×6×6 k-mesh, spin-polarised): 4 s on 4 vCPUs (Intel Xeon)"}, {"method": "r²SCAN+D4", "program": "our DFT code", "values": {"volume": 26.9, "a": 5.993}, "minus_measured": {"volume": -0.84, "a": -0.061}, "volume_above_measured_percent": -3.0, "vCPU_hours": 0.016, "longest_run": "Our DFT code, r²SCAN+D4 single point (2 atoms, 6×6×6 k-mesh, spin-polarised): 4 s on 4 vCPUs (Intel Xeon)"}, {"method": "r²SCAN+rVV10", "program": "our DFT code", "values": {"volume": 26.74, "a": 5.981}, "minus_measured": {"volume": -1.0, "a": -0.073}, "volume_above_measured_percent": -3.6, "vCPU_hours": 0.024, "longest_run": "Our DFT code, r²SCAN+rVV10 single point (2 atoms, 6×6×6 k-mesh, spin-polarised): 6 s on 4 vCPUs (Intel Xeon)"}, {"method": "r²SCAN-L", "program": "VASP 6.6.1", "values": {"volume": 27.69, "a": 6.051}, "minus_measured": {"volume": -0.05, "a": -0.003}, "volume_above_measured_percent": -0.2}, {"method": "SCAN", "program": "VASP 6.6.1", "values": {"volume": 27.01, "a": 6.001}, "minus_measured": {"volume": -0.73, "a": -0.053}, "volume_above_measured_percent": -2.6}, {"method": "r²SCAN+rVV10, at 300 K with vibrations", "program": "Our DFT code; the learned potential PET-OMAD; the learned potential PET-MAD; the learned potential PET-OMat", "structure_from": "r²SCAN+rVV10", "calculation": "quasi-harmonic phonons", "notes": ["Learned potentials only chose its wavevectors and screened its stability."], "values": {"volume": 27.13}, "details": {"volume": "and 26.74 without them"}, "minus_measured": {"volume": -0.61}, "vCPU_hours": 28, "longest_run": "Our DFT code, r²SCAN+rVV10 single point (8 atoms, 120 k-points): 6.6 min on 4 vCPUs (Intel Xeon)"}], "hybrid functionals": [{"method": "B3LYP", "program": "our DFT code", "values": {"volume": 30.12, "a": 6.223}, "minus_measured": {"volume": 2.38, "a": 0.169}, "volume_above_measured_percent": 8.6, "vCPU_hours": 0.22, "longest_run": "Our DFT code, B3LYP relaxation (2 atoms, 5×5×5 k-mesh, 4 steps): 40 s on 16 vCPUs (Intel Xeon)"}, {"method": "HSE06", "program": "our DFT code", "values": {"volume": 28.31, "a": 6.095}, "minus_measured": {"volume": 0.57, "a": 0.041}, "volume_above_measured_percent": 2.1, "vCPU_hours": 0.12, "longest_run": "Our DFT code, HSE06 relaxation (2 atoms, 5×5×5 k-mesh, 4 steps): 14 s on 16 vCPUs (Intel Xeon)"}, {"method": "HSE06+D3", "program": "our DFT code", "values": {"volume": 26.53, "a": 5.965}, "minus_measured": {"volume": -1.21, "a": -0.089}, "volume_above_measured_percent": -4.4, "vCPU_hours": 0.1, "longest_run": "Our DFT code, HSE06+D3 relaxation (2 atoms, 5×5×5 k-mesh, 3 steps): 10 s on 16 vCPUs (Intel Xeon)"}, {"method": "HSEsol", "program": "our DFT code", "values": {"volume": 26.89, "a": 5.992}, "minus_measured": {"volume": -0.85, "a": -0.062}, "volume_above_measured_percent": -3.0, "vCPU_hours": 0.096, "longest_run": "Our DFT code, HSEsol relaxation (2 atoms, 5×5×5 k-mesh, 3 steps): 11 s on 16 vCPUs (Intel Xeon)"}, {"method": "PBE0", "program": "our DFT code", "values": {"volume": 28.23, "a": 6.09}, "minus_measured": {"volume": 0.49, "a": 0.036}, "volume_above_measured_percent": 1.8, "vCPU_hours": 0.1, "longest_run": "Our DFT code, PBE0 relaxation (2 atoms, 5×5×5 k-mesh, 4 steps): 13 s on 16 vCPUs (Intel Xeon)"}, {"method": "r²SCAN0", "program": "our DFT code", "values": {"volume": 27.83, "a": 6.061}, "minus_measured": {"volume": 0.09, "a": 0.007}, "volume_above_measured_percent": 0.3, "vCPU_hours": 0.19, "longest_run": "Our DFT code, r²SCAN0 relaxation (2 atoms, 5×5×5 k-mesh, 3 steps): 26 s on 16 vCPUs (Intel Xeon)"}, {"method": "r²SCANh", "program": "our DFT code", "values": {"volume": 27.54, "a": 6.04}, "minus_measured": {"volume": -0.2, "a": -0.014}, "volume_above_measured_percent": -0.7, "vCPU_hours": 0.18, "longest_run": "Our DFT code, r²SCANh relaxation (2 atoms, 5×5×5 k-mesh, 3 steps): 23 s on 16 vCPUs (Intel Xeon)"}], "quantum Monte Carlo and coupled clusters": [{"method": "AFQMC", "program": "Our DFT code; VASP 6.6.1", "structure_from": "r²SCAN+rVV10", "calculation": "AFQMC on the volume", "qualified_as": {"volume": "in a supercell of 8 atoms, carried to the infinite crystal by the RPA"}, "uncertainty_of_the_calculation": {"volume": 0.59}, "notes": ["Our DFT code calculated the energy by auxiliary-field quantum Monte Carlo (AFQMC) at 24.19, 26.74 and 29.55 Å³ per atom, in a supercell of 8 atoms at one k-point, with a basis made from PBEsol's orbitals. VASP carried it to the infinite crystal by the random-phase approximation (RPA) on Hartree–Fock orbitals."], "values": {"volume": 27.6}, "minus_measured": {"volume": -0.14}}]}}